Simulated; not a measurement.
{"formula": "Mo3Si", "space_group": "Pm-3n", "property": "formation and cohesive energy", "units": {"formation energy": "eV per atom", "cohesive energy": "eV per atom"}, "notes": ["A measured enthalpy of formation is usually for about 298 K, and from the elements in their standard states. It includes zero-point motion and the heat that the compound and its elements take up from 0 K, which a calculated formation energy leaves out.", "The measured volume is a single paper's, mostly at room temperature, and other papers' can differ from it by 1 or 2%.", "The starting structure is a measured one from the Crystallography Open Database, with 8 atoms in the primitive cell.", "A method without structure_from relaxed the crystal itself. Its time sums all of its runs on this crystal, with any search of magnetic orders. A method with structure_from starts from that ground state, whose runs its time leaves out, and so does one with relaxed_again_from, which then relaxes the crystal by its own method. Runs on elements and free atoms, which many crystals share, are mostly left out too. Machines differ, so like runs' times can differ severalfold. K-points are counted before symmetry."], "measured": [{"quantity": "enthalpy of formation", "value": -0.324, "conditions": "give or take 0.016, at 298 K, by combustion calorimetry, taken here to be of the form with space group Pm-3n", "source": "quoted by Czerny et al., Advanced Engineering Materials, 2024"}, {"quantity": "cohesive energy", "value": 6.61, "conditions": "as an enthalpy, which we made from the first enthalpy of formation above and the elements' measured enthalpies of atomisation at 298 K", "source": "for the elements, McBride et al., NASA Glenn Coefficients for Calculating Thermodynamic Properties of Individual Species, 2002; Cox et al., CODATA Key Values for Thermodynamics, 1989", "remark": "Vibrations, and the free atoms' spin–orbit coupling, usually put such a value below the cohesive energy that is calculated without them, most of all with light or with heavy elements."}], "calculated": {"the local density approximation": [{"method": "LDA", "program": "our DFT code", "notes": ["Its PAW files were made for PBE, and in tests two programs' LDA formation energies typically differed by 0.01 eV per atom, and by 0.02 in oxides."], "values": {"formation energy": -0.372}, "minus_measured": {"formation energy": -0.048}, "volume_above_measured_percent": -3.4, "vCPU_hours": 0.053, "longest_run": "Our DFT code, LDA single point with band energies (8 atoms, 500 k-points, bands at 85 k-points): 22 s on 4 vCPUs (Intel Xeon)"}], "GGAs": [{"method": "AM05", "program": "VASP 6.6.1", "values": {"formation energy": -0.399}, "minus_measured": {"formation energy": -0.075}, "volume_above_measured_percent": -2.2}, {"method": "BLYP", "program": "our DFT code", "values": {"formation energy": -0.155}, "minus_measured": {"formation energy": 0.169}, "volume_above_measured_percent": 5.2, "vCPU_hours": 0.049, "longest_run": "Our DFT code, BLYP single point (8 atoms, 256 k-points, spin-polarised, light settings): 12 s on 4 vCPUs (Intel Xeon)"}, {"method": "PBE", "program": "our DFT code", "values": {"formation energy": -0.319}, "minus_measured": {"formation energy": 0.005}, "volume_above_measured_percent": 1.1, "vCPU_hours": 0.067, "longest_run": "Our DFT code, PBE single point with band energies (8 atoms, 500 k-points, bands at 85 k-points): 27 s on 4 vCPUs (Intel Xeon)"}, {"method": "PBEsol", "program": "our DFT code", "values": {"formation energy": -0.37}, "minus_measured": {"formation energy": -0.046}, "volume_above_measured_percent": -1.7, "vCPU_hours": 0.071, "longest_run": "Our DFT code, PBEsol single point with band energies (8 atoms, 500 k-points, bands at 85 k-points): 28 s on 4 vCPUs (Intel Xeon)"}, {"method": "revPBE", "program": "our DFT code", "values": {"formation energy": -0.31}, "minus_measured": {"formation energy": 0.014}, "volume_above_measured_percent": 2.0, "vCPU_hours": 0.063, "longest_run": "Our DFT code, revPBE single point with band energies (8 atoms, 500 k-points, bands at 85 k-points): 30 s on 4 vCPUs (Intel Xeon)"}, {"method": "RPBE", "program": "our DFT code", "values": {"formation energy": -0.306}, "minus_measured": {"formation energy": 0.018}, "volume_above_measured_percent": 2.4, "vCPU_hours": 0.071, "longest_run": "Our DFT code, RPBE single point with band energies (8 atoms, 500 k-points, bands at 100 k-points): 31 s on 4 vCPUs (Intel Xeon)"}], "GGAs with dispersion forces": [{"method": "BEEF-vdW", "program": "VASP 6.6.1", "values": {"formation energy": -0.315}, "minus_measured": {"formation energy": 0.009}, "volume_above_measured_percent": 1.3}, {"method": "optB86b-vdW", "program": "VASP 6.6.1", "values": {"formation energy": -0.308}, "minus_measured": {"formation energy": 0.016}, "volume_above_measured_percent": 0.0}, {"method": "optB88-vdW", "program": "VASP 6.6.1", "values": {"formation energy": -0.248}, "minus_measured": {"formation energy": 0.076}, "volume_above_measured_percent": 1.5}, {"method": "PBE+D3", "program": "our DFT code", "values": {"formation energy": -0.379}, "minus_measured": {"formation energy": -0.055}, "volume_above_measured_percent": -1.9, "vCPU_hours": 0.069, "longest_run": "Our DFT code, PBE+D3 single point with band energies (8 atoms, 500 k-points, bands at 85 k-points): 27 s on 4 vCPUs (Intel Xeon)"}, {"method": "rev-vdW-DF2", "program": "VASP 6.6.1", "values": {"formation energy": -0.304}, "minus_measured": {"formation energy": 0.02}, "volume_above_measured_percent": 0.1}, {"method": "revPBE+D3", "program": "our DFT code", "values": {"formation energy": -0.432}, "minus_measured": {"formation energy": -0.108}, "volume_above_measured_percent": -3.7, "vCPU_hours": 0.07, "longest_run": "Our DFT code, revPBE+D3 single point with band energies (8 atoms, 500 k-points, bands at 85 k-points): 28 s on 4 vCPUs (Intel Xeon)"}, {"method": "rVV10", "program": "VASP 6.6.1", "values": {"formation energy": -0.24}, "minus_measured": {"formation energy": 0.084}, "volume_above_measured_percent": 3.2}, {"method": "vdW-DF-cx", "program": "VASP 6.6.1", "values": {"formation energy": -0.338}, "minus_measured": {"formation energy": -0.014}, "volume_above_measured_percent": -1.0}, {"method": "vdW-DF2", "program": "VASP 6.6.1", "values": {"formation energy": -0.106}, "minus_measured": {"formation energy": 0.218}, "volume_above_measured_percent": 7.3}, {"method": "vdW-DF3-opt2", "program": "VASP 6.6.1", "values": {"formation energy": -0.308}, "minus_measured": {"formation energy": 0.016}, "volume_above_measured_percent": -0.2}], "meta-GGAs": [{"method": "LAK", "program": "VASP 6.6.1", "values": {"formation energy": -0.295}, "minus_measured": {"formation energy": 0.029}, "volume_above_measured_percent": 2.7}, {"method": "MS2", "program": "VASP 6.6.1", "values": {"formation energy": -0.263}, "minus_measured": {"formation energy": 0.061}, "volume_above_measured_percent": -0.9}, {"method": "OFR2", "program": "VASP 6.6.1", "notes": ["In our tests this functional took one or more elements, which it isn't run on, to energies that seem too low by over 0.1 eV per atom. A compound could do the same."], "values": {"formation energy": -0.311}, "minus_measured": {"formation energy": 0.013}, "volume_above_measured_percent": -1.3}, {"method": "revTPSS", "program": "VASP 6.6.1", "notes": ["In our tests this functional took one or more elements, which it isn't run on, to energies that seem too low by over 0.1 eV per atom. A compound could do the same."], "values": {"formation energy": -0.388}, "minus_measured": {"formation energy": -0.064}, "volume_above_measured_percent": -1.2}, {"method": "r²SCAN", "program": "our DFT code", "values": {"formation energy": -0.329, "cohesive energy": 5.72}, "minus_measured": {"formation energy": -0.005, "cohesive energy": -0.89}, "volume_above_measured_percent": -0.3, "vCPU_hours": 0.049, "longest_run": "Our DFT code, r²SCAN relaxation (8 atoms, 500 k-points, 5 steps): 11 s on 4 vCPUs (Intel Xeon Platinum 8124M)"}, {"method": "r²SCAN", "program": "VASP 6.6.1", "values": {"formation energy": -0.33, "cohesive energy": 5.71}, "minus_measured": {"formation energy": -0.006, "cohesive energy": -0.9}, "volume_above_measured_percent": -0.3}, {"method": "r²SCAN+D3", "program": "our DFT code", "values": {"formation energy": -0.359}, "minus_measured": {"formation energy": -0.035}, "volume_above_measured_percent": -1.6, "vCPU_hours": 0.053, "longest_run": "Our DFT code, r²SCAN+D3 single point (8 atoms, 7×7×7 k-mesh, spin-polarised, light settings): 13 s on 4 vCPUs (Intel Xeon)"}, {"method": "r²SCAN+D4", "program": "our DFT code", "values": {"formation energy": -0.352}, "minus_measured": {"formation energy": -0.028}, "volume_above_measured_percent": -1.0, "vCPU_hours": 0.054, "longest_run": "Our DFT code, r²SCAN+D4 single point (8 atoms, 7×7×7 k-mesh, spin-polarised, light settings): 13 s on 4 vCPUs (Intel Xeon)"}, {"method": "r²SCAN+rVV10", "program": "our DFT code", "values": {"formation energy": -0.338, "cohesive energy": 6.04}, "minus_measured": {"formation energy": -0.014, "cohesive energy": -0.57}, "volume_above_measured_percent": -0.9, "vCPU_hours": 0.08, "longest_run": "Our DFT code, r²SCAN+rVV10 single point with band energies (8 atoms, 500 k-points, bands at 85 k-points): 32 s on 4 vCPUs (Intel Xeon)"}, {"method": "SCAN", "program": "VASP 6.6.1", "values": {"formation energy": -0.294}, "minus_measured": {"formation energy": 0.03}, "volume_above_measured_percent": -0.8}], "hybrid functionals": [{"method": "B3LYP", "program": "our DFT code", "values": {"formation energy": -0.19}, "minus_measured": {"formation energy": 0.134}, "volume_above_measured_percent": 1.5, "vCPU_hours": 0.86, "longest_run": "Our DFT code, B3LYP relaxation (8 atoms, 5×5×5 k-mesh, 5 steps): 85 s on 16 vCPUs (Intel Xeon)"}, {"method": "HSE06", "program": "our DFT code", "values": {"formation energy": -0.337}, "minus_measured": {"formation energy": -0.013}, "volume_above_measured_percent": -2.0, "vCPU_hours": 0.85, "longest_run": "Our DFT code, HSE06 relaxation (8 atoms, 5×5×5 k-mesh, 5 steps): 83 s on 16 vCPUs (Intel Xeon)"}, {"method": "HSE06+D3", "program": "our DFT code", "values": {"formation energy": -0.415}, "minus_measured": {"formation energy": -0.091}, "volume_above_measured_percent": -5.6, "vCPU_hours": 1.2, "longest_run": "Our DFT code, HSE06+D3 single point (8 atoms, 5×5×5 k-mesh, spin-polarised): 90 s on 16 vCPUs (Intel Xeon)"}, {"method": "HSEsol", "program": "our DFT code", "values": {"formation energy": -0.37}, "minus_measured": {"formation energy": -0.046}, "volume_above_measured_percent": -3.6, "vCPU_hours": 1.0, "longest_run": "Our DFT code, HSEsol relaxation (8 atoms, 5×5×5 k-mesh, 5 steps): 1.7 min on 16 vCPUs (AMD EPYC)"}, {"method": "PBE0", "program": "our DFT code", "values": {"formation energy": -0.338}, "minus_measured": {"formation energy": -0.014}, "volume_above_measured_percent": -2.1, "vCPU_hours": 1.0, "longest_run": "Our DFT code, PBE0 relaxation (8 atoms, 5×5×5 k-mesh, 5 steps): 84 s on 16 vCPUs (AMD EPYC)"}, {"method": "r²SCAN0", "program": "our DFT code", "values": {"formation energy": -0.346}, "minus_measured": {"formation energy": -0.022}, "volume_above_measured_percent": -2.7, "vCPU_hours": 1.0, "longest_run": "Our DFT code, r²SCAN0 relaxation (8 atoms, 5×5×5 k-mesh, 5 steps): 94 s on 16 vCPUs (AMD EPYC)"}, {"method": "r²SCANh", "program": "our DFT code", "values": {"formation energy": -0.34}, "minus_measured": {"formation energy": -0.016}, "volume_above_measured_percent": -1.4, "vCPU_hours": 0.82, "longest_run": "Our DFT code, r²SCANh relaxation (8 atoms, 5×5×5 k-mesh, 4 steps): 62 s on 16 vCPUs (Intel Xeon)"}]}, "without_a_value": [{"methods": ["PBE+U in our DFT code"], "why": "Our set-up doesn't run it: PBE+U's Hubbard U and elements' energies were fitted to oxides, and don't hold in an alloy."}]}